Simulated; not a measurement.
{"formula": "NbC", "space_group": "Fm-3m", "property": "formation and cohesive energy", "units": {"formation energy": "eV per atom", "cohesive energy": "eV per atom"}, "notes": ["A measured enthalpy of formation is usually for about 298 K, and from the elements in their standard states. It includes zero-point motion and the heat that the compound and its elements take up from 0 K, which a calculated formation energy leaves out.", "The measured volume is a single paper's, mostly at room temperature, and other papers' can differ from it by 1 or 2%.", "The starting structure is a measured one from the Crystallography Open Database, with 2 atoms in the primitive cell.", "A method without structure_from relaxed the crystal itself. Its time sums all of its runs on this crystal, with any search of magnetic orders. A method with structure_from starts from that ground state, whose runs its time leaves out, and so does one with relaxed_again_from, which then relaxes the crystal by its own method. Runs on elements and free atoms, which many crystals share, are mostly left out too. Machines differ, so like runs' times can differ severalfold. K-points are counted before symmetry."], "measured": [{"quantity": "enthalpy of formation", "value": -0.731, "conditions": "taken here to be of the form with space group Fm-3m", "source": "quoted by Ahmed et al., arXiv:2209.11551, 2022"}, {"quantity": "cohesive energy", "value": 8.19, "conditions": "as an enthalpy, which we made from the first enthalpy of formation above and the elements' measured enthalpies of atomisation at 298 K", "source": "for the elements, McBride et al., NASA Glenn Coefficients for Calculating Thermodynamic Properties of Individual Species, 2002; Cox et al., CODATA Key Values for Thermodynamics, 1989", "remark": "Vibrations, and the free atoms' spin–orbit coupling, usually put such a value below the cohesive energy that is calculated without them, most of all with light or with heavy elements."}], "calculated": {"learned potentials": [{"method": "MACE-MPA-0 (a learned potential that was trained on PBE), at its own relaxed structure and not DFT's", "program": "UPET 0.3.1; MACE 0.3.16; ASE 3.30", "values": {"formation energy": -0.478}, "minus_measured": {"formation energy": 0.253}, "vCPU_hours": 0.2, "longest_run": "The learned potentials MACE-MPA-0, PET-MAD, PET-OMat and PET-OMATPES, relaxation in each (33 atoms): 38 s on 4 vCPUs (AMD EPYC)", "time_is_shared_with": ["PET-MAD", "PET-OMATPES", "PET-OMat"]}, {"method": "PET-MAD (a learned potential that was trained on r²SCAN), at its own relaxed structure and not DFT's", "program": "UPET 0.3.1; MACE 0.3.16; ASE 3.30", "values": {"formation energy": -0.635}, "minus_measured": {"formation energy": 0.096}, "vCPU_hours": 0.2, "longest_run": "The learned potentials MACE-MPA-0, PET-MAD, PET-OMat and PET-OMATPES, relaxation in each (33 atoms): 38 s on 4 vCPUs (AMD EPYC)", "time_is_shared_with": ["PET-OMATPES", "PET-OMat", "MACE-MPA-0"]}, {"method": "PET-OMat (a learned potential that was trained on PBE), at its own relaxed structure and not DFT's", "program": "UPET 0.3.1; MACE 0.3.16; ASE 3.30", "values": {"formation energy": -0.467}, "minus_measured": {"formation energy": 0.264}, "vCPU_hours": 0.2, "longest_run": "The learned potentials MACE-MPA-0, PET-MAD, PET-OMat and PET-OMATPES, relaxation in each (33 atoms): 38 s on 4 vCPUs (AMD EPYC)", "time_is_shared_with": ["PET-MAD", "PET-OMATPES", "MACE-MPA-0"]}, {"method": "PET-OMATPES (a learned potential that was trained on r²SCAN), at its own relaxed structure and not DFT's", "program": "UPET 0.3.1; MACE 0.3.16; ASE 3.30", "values": {"formation energy": -0.545}, "minus_measured": {"formation energy": 0.186}, "vCPU_hours": 0.2, "longest_run": "The learned potentials MACE-MPA-0, PET-MAD, PET-OMat and PET-OMATPES, relaxation in each (33 atoms): 38 s on 4 vCPUs (AMD EPYC)", "time_is_shared_with": ["PET-MAD", "PET-OMat", "MACE-MPA-0"]}], "the local density approximation": [{"method": "LDA", "program": "our DFT code", "notes": ["Its PAW files were made for PBE, and in tests two programs' LDA formation energies typically differed by 0.01 eV per atom, and by 0.02 in oxides."], "values": {"formation energy": -0.628}, "minus_measured": {"formation energy": 0.103}, "volume_above_measured_percent": -2.8, "vCPU_hours": 0.046, "longest_run": "Our DFT code, LDA relaxation (2 atoms, 16×16×16 k-mesh, 4 steps): 11 s on 4 vCPUs (Intel Xeon)"}], "GGAs": [{"method": "BLYP", "program": "our DFT code", "values": {"formation energy": -0.47}, "minus_measured": {"formation energy": 0.261}, "volume_above_measured_percent": 4.7, "vCPU_hours": 0.034, "longest_run": "Our DFT code, BLYP relaxation (2 atoms, 16×16×16 k-mesh, 5 steps): 13 s on 4 vCPUs (Intel Xeon)"}, {"method": "PBE", "program": "VASP 6.6.1", "values": {"formation energy": -0.545}, "minus_measured": {"formation energy": 0.186}, "volume_above_measured_percent": 1.1}, {"method": "PBE", "program": "our DFT code", "values": {"formation energy": -0.543}, "minus_measured": {"formation energy": 0.188}, "volume_above_measured_percent": 1.1, "vCPU_hours": 0.041, "longest_run": "Our DFT code, PBE relaxation (2 atoms, 21×21×21 k-mesh, 4 steps): 12 s on 4 vCPUs (Intel Xeon)"}, {"method": "PBEsol", "program": "our DFT code", "values": {"formation energy": -0.619}, "minus_measured": {"formation energy": 0.112}, "volume_above_measured_percent": -1.3, "vCPU_hours": 0.042, "longest_run": "Our DFT code, PBEsol relaxation (2 atoms, 21×21×21 k-mesh, 4 steps): 11 s on 4 vCPUs (Intel Xeon)"}, {"method": "PBEsol", "program": "VASP 6.6.1", "values": {"formation energy": -0.623}, "minus_measured": {"formation energy": 0.108}, "volume_above_measured_percent": -1.2}, {"method": "revPBE", "program": "our DFT code", "values": {"formation energy": -0.514}, "minus_measured": {"formation energy": 0.217}, "volume_above_measured_percent": 2.0, "vCPU_hours": 0.032, "longest_run": "Our DFT code, revPBE relaxation (2 atoms, 16×16×16 k-mesh, 4 steps): 8 s on 4 vCPUs (Intel Xeon)"}, {"method": "RPBE", "program": "our DFT code", "values": {"formation energy": -0.504}, "minus_measured": {"formation energy": 0.227}, "volume_above_measured_percent": 2.4, "vCPU_hours": 0.036, "longest_run": "Our DFT code, RPBE relaxation (2 atoms, 16×16×16 k-mesh, 4 steps): 11 s on 4 vCPUs (Intel Xeon)"}], "GGAs with dispersion forces": [{"method": "BEEF-vdW", "program": "VASP 6.6.1", "values": {"formation energy": -0.523}, "minus_measured": {"formation energy": 0.208}, "volume_above_measured_percent": 1.2}, {"method": "optB86b-vdW", "program": "VASP 6.6.1", "values": {"formation energy": -0.637}, "minus_measured": {"formation energy": 0.094}, "volume_above_measured_percent": 0.3}, {"method": "optB88-vdW", "program": "VASP 6.6.1", "values": {"formation energy": -0.611}, "minus_measured": {"formation energy": 0.12}, "volume_above_measured_percent": 1.5}, {"method": "PBE+D3", "program": "our DFT code", "values": {"formation energy": -0.589}, "minus_measured": {"formation energy": 0.142}, "volume_above_measured_percent": -1.3, "vCPU_hours": 0.037, "longest_run": "Our DFT code, PBE+D3 relaxation (2 atoms, 16×16×16 k-mesh, 5 steps): 11 s on 4 vCPUs (Intel Xeon)"}, {"method": "rev-vdW-DF2", "program": "VASP 6.6.1", "values": {"formation energy": -0.628}, "minus_measured": {"formation energy": 0.103}, "volume_above_measured_percent": 0.3}, {"method": "revPBE+D3", "program": "our DFT code", "values": {"formation energy": -0.613}, "minus_measured": {"formation energy": 0.118}, "volume_above_measured_percent": -2.6, "vCPU_hours": 0.032, "longest_run": "Our DFT code, revPBE+D3 relaxation (2 atoms, 16×16×16 k-mesh, 5 steps): 9 s on 4 vCPUs (Intel Xeon)"}, {"method": "rVV10", "program": "VASP 6.6.1", "values": {"formation energy": -0.471}, "minus_measured": {"formation energy": 0.26}, "volume_above_measured_percent": 3.3}, {"method": "vdW-DF-cx", "program": "VASP 6.6.1", "values": {"formation energy": -0.663}, "minus_measured": {"formation energy": 0.068}, "volume_above_measured_percent": -0.5}, {"method": "vdW-DF2", "program": "VASP 6.6.1", "values": {"formation energy": -0.418}, "minus_measured": {"formation energy": 0.313}, "volume_above_measured_percent": 6.9}, {"method": "vdW-DF3-opt2", "program": "VASP 6.6.1", "values": {"formation energy": -0.634}, "minus_measured": {"formation energy": 0.097}, "volume_above_measured_percent": 0.1}, {"method": "BEEF-vdW, with its ensemble's spread", "program": "VASP 6.6.1", "relaxed_again_from": "r²SCAN", "uncertainty_of_the_calculation": {"formation energy": 0.2}, "values": {"formation energy": -0.523}, "minus_measured": {"formation energy": 0.208}}], "meta-GGAs": [{"method": "LAK", "program": "VASP 6.6.1", "values": {"formation energy": -0.558}, "minus_measured": {"formation energy": 0.173}, "volume_above_measured_percent": 2.8}, {"method": "MS2", "program": "VASP 6.6.1", "values": {"formation energy": -0.555}, "minus_measured": {"formation energy": 0.176}, "volume_above_measured_percent": -0.2}, {"method": "OFR2", "program": "VASP 6.6.1", "notes": ["In our tests this functional took one or more elements, which it isn't run on, to energies that seem too low by over 0.1 eV per atom. A compound could do the same."], "values": {"formation energy": -0.68}, "minus_measured": {"formation energy": 0.051}, "volume_above_measured_percent": 0.5}, {"method": "revTPSS", "program": "VASP 6.6.1", "notes": ["In our tests this functional took one or more elements, which it isn't run on, to energies that seem too low by over 0.1 eV per atom. A compound could do the same."], "values": {"formation energy": -0.658}, "minus_measured": {"formation energy": 0.073}, "volume_above_measured_percent": -0.1}, {"method": "r²SCAN", "program": "our DFT code", "values": {"formation energy": -0.636, "cohesive energy": 7.66}, "minus_measured": {"formation energy": 0.095, "cohesive energy": -0.53}, "volume_above_measured_percent": 0.9, "vCPU_hours": 0.029, "longest_run": "Our DFT code, r²SCAN relaxation (2 atoms, 16×16×16 k-mesh, 5 steps): 12 s on 4 vCPUs (Intel Xeon Platinum 8259CL)"}, {"method": "r²SCAN", "program": "VASP 6.6.1", "values": {"formation energy": -0.638, "cohesive energy": 7.65}, "minus_measured": {"formation energy": 0.093, "cohesive energy": -0.54}, "volume_above_measured_percent": 0.9}, {"method": "r²SCAN", "program": "ABINIT 10.8.3", "values": {"formation energy": -0.631}, "minus_measured": {"formation energy": 0.1}, "volume_above_measured_percent": 0.8}, {"method": "r²SCAN+D3", "program": "our DFT code", "values": {"formation energy": -0.655}, "minus_measured": {"formation energy": 0.076}, "volume_above_measured_percent": -0.2, "vCPU_hours": 0.067, "longest_run": "Our DFT code, r²SCAN+D3 relaxation (2 atoms, 21×21×21 k-mesh, 3 steps): 16 s on 4 vCPUs (Intel Xeon)"}, {"method": "r²SCAN+D4", "program": "our DFT code", "values": {"formation energy": -0.666}, "minus_measured": {"formation energy": 0.065}, "volume_above_measured_percent": 0.3, "vCPU_hours": 0.048, "longest_run": "Our DFT code, r²SCAN+D4 relaxation (2 atoms, 16×16×16 k-mesh, 5 steps): 18 s on 4 vCPUs (Intel Xeon)"}, {"method": "r²SCAN+rVV10", "program": "our DFT code", "values": {"formation energy": -0.667, "cohesive energy": 7.91}, "minus_measured": {"formation energy": 0.064, "cohesive energy": -0.28}, "volume_above_measured_percent": 0.4, "vCPU_hours": 0.073, "longest_run": "Our DFT code, r²SCAN+rVV10 relaxation (2 atoms, 16×16×16 k-mesh, 5 steps): 23 s on 4 vCPUs (Intel Xeon)"}, {"method": "r²SCAN-L", "program": "VASP 6.6.1", "notes": ["In our tests this functional took one or more elements, which it isn't run on, to energies that seem too low by over 0.1 eV per atom. A compound could do the same."], "values": {"formation energy": -0.604}, "minus_measured": {"formation energy": 0.127}, "volume_above_measured_percent": 1.1}, {"method": "SCAN", "program": "VASP 6.6.1", "values": {"formation energy": -0.601}, "minus_measured": {"formation energy": 0.13}, "volume_above_measured_percent": 0.3}], "hybrid functionals": [{"method": "B3LYP", "program": "our DFT code", "values": {"formation energy": -0.57}, "minus_measured": {"formation energy": 0.161}, "volume_above_measured_percent": 2.1, "vCPU_hours": 9.6, "longest_run": "Our DFT code, B3LYP single point (2 atoms, 17×17×17 k-mesh, spin-polarised): 6.5 min on 16 vCPUs (Intel Xeon)"}, {"method": "HSE06", "program": "our DFT code", "values": {"formation energy": -0.662}, "minus_measured": {"formation energy": 0.069}, "volume_above_measured_percent": -1.1, "vCPU_hours": 1.8, "longest_run": "Our DFT code, HSE06 relaxation (2 atoms, 12×12×12 k-mesh, 5 steps): 4.4 min on 16 vCPUs (Intel Xeon)"}, {"method": "HSE06", "program": "VASP 6.6.1", "values": {"formation energy": -0.66}, "minus_measured": {"formation energy": 0.071}, "volume_above_measured_percent": -1.1}, {"method": "HSE06+D3", "program": "our DFT code", "values": {"formation energy": -0.705}, "minus_measured": {"formation energy": 0.026}, "volume_above_measured_percent": -3.9, "vCPU_hours": 1.3, "longest_run": "Our DFT code, HSE06+D3 relaxation (2 atoms, 2,000 k-points, 5 steps): 1.8 min on 16 vCPUs (AMD EPYC)"}, {"method": "HSEsol", "program": "our DFT code", "values": {"formation energy": -0.707}, "minus_measured": {"formation energy": 0.024}, "volume_above_measured_percent": -2.5, "vCPU_hours": 0.67, "longest_run": "Our DFT code, HSEsol relaxation (2 atoms, 12×12×12 k-mesh, 5 steps): 65 s on 16 vCPUs (Intel Xeon)"}, {"method": "PBE0", "program": "our DFT code", "values": {"formation energy": -0.664}, "minus_measured": {"formation energy": 0.067}, "volume_above_measured_percent": -1.1, "vCPU_hours": 0.87, "longest_run": "Our DFT code, PBE0 relaxation (2 atoms, 12×12×12 k-mesh, 5 steps): 77 s on 16 vCPUs (Intel Xeon)"}, {"method": "r²SCAN0", "program": "our DFT code", "values": {"formation energy": -0.7}, "minus_measured": {"formation energy": 0.031}, "volume_above_measured_percent": -1.0, "vCPU_hours": 18, "longest_run": "Our DFT code, r²SCAN0 single point, with its SCF unconverged (2 atoms, 17×17×17 k-mesh, spin-polarised): 18 min on 16 vCPUs (Intel Xeon)"}, {"method": "r²SCANh", "program": "our DFT code", "values": {"formation energy": -0.662}, "minus_measured": {"formation energy": 0.069}, "volume_above_measured_percent": 0.1, "vCPU_hours": 0.98, "longest_run": "Our DFT code, r²SCANh relaxation (2 atoms, 12×12×12 k-mesh, 4 steps): 1.8 min on 16 vCPUs (Intel Xeon)"}], "the RPA": [{"method": "RPA", "program": "VASP 6.6.1", "structure_from": "r²SCAN", "uncertainty_of_the_calculation": {"formation energy": 0.03, "cohesive energy": 0.14}, "notes": ["The RPA's orbitals, r²SCAN's and not PBEsol's, were chosen here partly because they matched measured energies and volumes slightly better, in tests that may have included this crystal."], "values": {"formation energy": -0.66, "cohesive energy": 7.69}, "minus_measured": {"formation energy": 0.07, "cohesive energy": -0.5}}]}, "without_a_value": [{"methods": ["AM05 in VASP"], "why": "It ran, and gave no value of this that we count. Its report says: Elemental C couldn't be calculated in AM05, so there is no formation energy."}, {"methods": ["AFQMC on cohesion, on r²SCAN in our DFT code"], "why": "Our set-up doesn't run it: As it's set up here, AFQMC walks closed shells at one k-point, so it takes only an insulator without moments, and this crystal isn't one."}, {"methods": ["diffusion Monte Carlo on cohesion, on r²SCAN in our DFT code"], "why": "Our set-up doesn't run it: As it's set up here, diffusion Monte Carlo takes only an insulator without moments, and this crystal isn't one."}]}